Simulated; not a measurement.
{"formula": "NiCO3", "space_group": "R-3c", "property": "cell", "units": {"volume": "Å³ per atom", "a": "Å", "c": "Å"}, "notes": ["The measured volume is a single paper's, mostly at room temperature, and other papers' can differ from it by 1 or 2%.", "A calculated cell leaves out zero-point and thermal expansion, unless its method names them.", "The starting structure is a measured one from the Crystallography Open Database, with 10 atoms in the primitive cell.", "The ground states with a U are in r²SCAN+U (U = 2.4 eV on Ni) and PBE+U (U = 6.2 eV on Ni).", "Each ground state has the lowest of a few collinear magnetic orders, which needn't be the real crystal's.", "A method without structure_from relaxed the crystal itself. Its time sums all of its runs on this crystal, with any search of magnetic orders. A method with structure_from starts from that ground state, whose runs its time leaves out, and so does one with relaxed_again_from, which then relaxes the crystal by its own method. Runs on elements and free atoms, which many crystals share, are mostly left out too. Machines differ, so like runs' times can differ severalfold. K-points are counted before symmetry."], "caution": "Some of these results are doubtful; see the notes after them.", "measured": [{"quantity": "volume", "value": 9.05, "conditions": "at an unlisted temperature", "source": "Pertlik, Acta Crystallographica C, 1986; COD 9007712"}, {"quantity": "a", "value": 4.612, "conditions": "at an unlisted temperature", "source": "Pertlik, Acta Crystallographica C, 1986; COD 9007712"}, {"quantity": "c", "value": 14.735, "conditions": "at an unlisted temperature", "source": "Pertlik, Acta Crystallographica C, 1986; COD 9007712"}], "calculated": {"learned potentials": [{"method": "PET-OMATPES (a learned potential that was trained on r²SCAN), at its own relaxed structure and not DFT's", "program": "UPET 0.3.1; MACE 0.3.16; ASE 3.30", "calculation": "a look by learned potentials", "values": {"volume": 8.88}, "minus_measured": {"volume": -0.17}, "vCPU_hours": 0.34, "longest_run": "The learned potentials MACE-MPA-0, PET-MAD, PET-OMat and PET-OMATPES, relaxation in each (8 atoms): 48 s on 4 vCPUs (AMD EPYC)"}], "the local density approximation": [{"method": "LDA", "program": "our DFT code", "values": {"volume": 8.35, "a": 4.517, "c": 14.174}, "minus_measured": {"volume": -0.7, "a": -0.095, "c": -0.561}, "volume_above_measured_percent": -7.7, "magnetic_order": "antiferromagnetic", "vCPU_hours": 0.23, "longest_run": "Our DFT code, LDA single point (20 atoms, 100 k-points, spin-polarised, light settings): 35 s on 4 vCPUs (Intel Xeon)"}], "GGAs": [{"method": "AM05", "program": "VASP 6.6.1", "values": {"volume": 8.83, "a": 4.577, "c": 14.603}, "minus_measured": {"volume": -0.22, "a": -0.035, "c": -0.132}, "volume_above_measured_percent": -2.4, "magnetic_order": "antiferromagnetic"}, {"method": "BLYP", "program": "our DFT code", "values": {"volume": 9.58, "a": 4.682, "c": 15.136}, "minus_measured": {"volume": 0.53, "a": 0.07, "c": 0.401}, "volume_above_measured_percent": 5.9, "magnetic_order": "antiferromagnetic", "vCPU_hours": 0.16, "longest_run": "Our DFT code, BLYP single point with band energies (10 atoms, 448 k-points, bands at 59 k-points, spin-polarised): 35 s on 4 vCPUs (Intel Xeon)"}, {"method": "PBE", "program": "VASP 6.6.1", "values": {"volume": 9.24, "a": 4.637, "c": 14.887}, "minus_measured": {"volume": 0.19, "a": 0.025, "c": 0.152}, "volume_above_measured_percent": 2.1, "magnetic_order": "antiferromagnetic"}, {"method": "PBE", "program": "our DFT code", "values": {"volume": 9.23, "a": 4.635, "c": 14.882}, "minus_measured": {"volume": 0.18, "a": 0.023, "c": 0.147}, "volume_above_measured_percent": 2.0, "magnetic_order": "antiferromagnetic", "vCPU_hours": 0.14, "longest_run": "Our DFT code, PBE single point with band energies (10 atoms, 448 k-points, bands at 76 k-points, spin-polarised): 18 s on 4 vCPUs (AMD EPYC)"}, {"method": "PBEsol", "program": "our DFT code", "values": {"volume": 8.74, "a": 4.57, "c": 14.5}, "minus_measured": {"volume": -0.31, "a": -0.042, "c": -0.235}, "volume_above_measured_percent": -3.4, "magnetic_order": "antiferromagnetic", "vCPU_hours": 0.2, "longest_run": "Our DFT code, PBEsol single point (20 atoms, 100 k-points, spin-polarised, light settings): 38 s on 4 vCPUs (Intel Xeon)"}, {"method": "PBEsol", "program": "VASP 6.6.1", "values": {"volume": 8.76, "a": 4.574, "c": 14.508}, "minus_measured": {"volume": -0.29, "a": -0.038, "c": -0.227}, "volume_above_measured_percent": -3.2, "magnetic_order": "antiferromagnetic"}, {"method": "revPBE", "program": "our DFT code", "values": {"volume": 9.55, "a": 4.673, "c": 15.151}, "minus_measured": {"volume": 0.5, "a": 0.061, "c": 0.416}, "volume_above_measured_percent": 5.6, "magnetic_order": "antiferromagnetic", "vCPU_hours": 0.16, "longest_run": "Our DFT code, revPBE single point with band energies (10 atoms, 448 k-points, bands at 76 k-points, spin-polarised): 14 s on 4 vCPUs (AMD EPYC)"}, {"method": "RPBE", "program": "our DFT code", "values": {"volume": 9.68, "a": 4.688, "c": 15.249}, "minus_measured": {"volume": 0.63, "a": 0.076, "c": 0.514}, "volume_above_measured_percent": 6.9, "magnetic_order": "antiferromagnetic", "vCPU_hours": 0.2, "longest_run": "Our DFT code, RPBE relaxation (10 atoms, 100 k-points, spin-polarised, 7 steps): 54 s on 4 vCPUs (Intel Xeon)"}, {"method": "PBEsol, at 300 K with vibrations, on the crystal relaxed again in that", "program": "Our DFT code; the learned potential PET-OMat", "relaxed_again_from": "r²SCAN+U", "calculation": "quasi-harmonic phonons", "magnetic_order_of_its_ground_state": "antiferromagnetic", "notes": ["Learned potentials only chose its wavevectors and screened its stability."], "values": {"volume": 8.87}, "details": {"volume": "and 8.74 without them"}, "minus_measured": {"volume": -0.18}, "vCPU_hours": 2.4, "longest_run": "Our DFT code, PBEsol single point (20 atoms, 144 k-points, spin-polarised): 44 s on 16 vCPUs (Intel Xeon)"}], "GGAs with dispersion forces": [{"method": "BEEF-vdW", "program": "VASP 6.6.1", "values": {"volume": 9.45, "a": 4.666, "c": 15.032}, "minus_measured": {"volume": 0.4, "a": 0.054, "c": 0.297}, "volume_above_measured_percent": 4.4, "magnetic_order": "antiferromagnetic"}, {"method": "optB86b-vdW", "program": "VASP 6.6.1", "values": {"volume": 8.95, "a": 4.607, "c": 14.599}, "minus_measured": {"volume": -0.1, "a": -0.005, "c": -0.136}, "volume_above_measured_percent": -1.1, "magnetic_order": "antiferromagnetic"}, {"method": "optB88-vdW", "program": "VASP 6.6.1", "values": {"volume": 9.04, "a": 4.622, "c": 14.655}, "minus_measured": {"volume": -0.01, "a": 0.01, "c": -0.08}, "volume_above_measured_percent": -0.1, "magnetic_order": "antiferromagnetic"}, {"method": "PBE+D3", "program": "our DFT code", "caution": "Some of these results are doubtful; see the notes after them.", "values": {"volume": 9.03, "a": 4.616, "c": 14.689}, "minus_measured": {"volume": -0.02, "a": 0.004, "c": -0.046}, "volume_above_measured_percent": -0.1, "magnetic_order": "antiferromagnetic", "vCPU_hours": 0.13, "longest_run": "Our DFT code, PBE+D3 single point with band energies (10 atoms, 448 k-points, bands at 97 k-points, spin-polarised): 18 s on 4 vCPUs (AMD EPYC)"}, {"method": "rev-vdW-DF2", "program": "VASP 6.6.1", "values": {"volume": 8.96, "a": 4.61, "c": 14.612}, "minus_measured": {"volume": -0.09, "a": -0.002, "c": -0.123}, "volume_above_measured_percent": -0.9, "magnetic_order": "antiferromagnetic"}, {"method": "rVV10", "program": "VASP 6.6.1", "values": {"volume": 9.22, "a": 4.65, "c": 14.768}, "minus_measured": {"volume": 0.17, "a": 0.038, "c": 0.033}, "volume_above_measured_percent": 1.9, "magnetic_order": "antiferromagnetic"}, {"method": "vdW-DF-cx", "program": "VASP 6.6.1", "values": {"volume": 8.83, "a": 4.591, "c": 14.512}, "minus_measured": {"volume": -0.22, "a": -0.021, "c": -0.223}, "volume_above_measured_percent": -2.4, "magnetic_order": "antiferromagnetic"}, {"method": "vdW-DF2", "program": "VASP 6.6.1", "values": {"volume": 9.71, "a": 4.715, "c": 15.123}, "minus_measured": {"volume": 0.66, "a": 0.103, "c": 0.388}, "volume_above_measured_percent": 7.3, "magnetic_order": "antiferromagnetic"}, {"method": "vdW-DF3-opt2", "program": "VASP 6.6.1", "values": {"volume": 8.91, "a": 4.603, "c": 14.561}, "minus_measured": {"volume": -0.14, "a": -0.009, "c": -0.174}, "volume_above_measured_percent": -1.6, "magnetic_order": "antiferromagnetic"}], "meta-GGAs": [{"method": "LAK", "program": "VASP 6.6.1", "values": {"volume": 9.21, "a": 4.635, "c": 14.845}, "minus_measured": {"volume": 0.16, "a": 0.023, "c": 0.11}, "volume_above_measured_percent": 1.7, "magnetic_order": "antiferromagnetic"}, {"method": "MS2", "program": "VASP 6.6.1", "values": {"volume": 8.92, "a": 4.592, "c": 14.654}, "minus_measured": {"volume": -0.13, "a": -0.02, "c": -0.081}, "volume_above_measured_percent": -1.4, "magnetic_order": "antiferromagnetic"}, {"method": "revTPSS", "program": "VASP 6.6.1", "values": {"volume": 8.97, "a": 4.605, "c": 14.644}, "minus_measured": {"volume": -0.08, "a": -0.007, "c": -0.091}, "volume_above_measured_percent": -0.9, "magnetic_order": "antiferromagnetic"}, {"method": "r²SCAN", "program": "our DFT code", "values": {"volume": 8.92, "a": 4.593, "c": 14.64}, "minus_measured": {"volume": -0.13, "a": -0.019, "c": -0.095}, "volume_above_measured_percent": -1.5, "magnetic_order": "antiferromagnetic", "vCPU_hours": 0.28, "longest_run": "Our DFT code, r²SCAN relaxation (10 atoms, 100 k-points, spin-polarised, 5 steps): 84 s on 4 vCPUs (Intel Xeon)"}, {"method": "r²SCAN", "program": "VASP 6.6.1", "values": {"volume": 8.92, "a": 4.593, "c": 14.645}, "minus_measured": {"volume": -0.13, "a": -0.019, "c": -0.09}, "volume_above_measured_percent": -1.4, "magnetic_order": "antiferromagnetic"}, {"method": "r²SCAN", "program": "ABINIT 10.8.3", "values": {"volume": 8.92, "a": 4.593, "c": 14.653}, "minus_measured": {"volume": -0.13, "a": -0.019, "c": -0.082}, "volume_above_measured_percent": -1.4, "magnetic_order": "antiferromagnetic"}, {"method": "r²SCAN+D3", "program": "our DFT code", "caution": "Some of these results are doubtful; see the notes after them.", "values": {"volume": 8.84, "a": 4.585, "c": 14.563}, "minus_measured": {"volume": -0.21, "a": -0.027, "c": -0.172}, "volume_above_measured_percent": -2.3, "magnetic_order": "antiferromagnetic", "vCPU_hours": 0.21, "longest_run": "Our DFT code, r²SCAN+D3 relaxation (10 atoms, 100 k-points, spin-polarised, 5 steps): 21 s on 4 vCPUs (AMD EPYC)"}, {"method": "r²SCAN+D4", "program": "our DFT code", "values": {"volume": 8.84, "a": 4.584, "c": 14.565}, "minus_measured": {"volume": -0.21, "a": -0.028, "c": -0.17}, "volume_above_measured_percent": -2.3, "magnetic_order": "antiferromagnetic", "vCPU_hours": 0.3, "longest_run": "Our DFT code, r²SCAN+D4 relaxation (10 atoms, 100 k-points, spin-polarised, 5 steps): 86 s on 4 vCPUs (Intel Xeon)"}, {"method": "r²SCAN+rVV10", "program": "our DFT code", "values": {"volume": 8.81, "a": 4.583, "c": 14.525}, "minus_measured": {"volume": -0.24, "a": -0.029, "c": -0.21}, "volume_above_measured_percent": -2.7, "magnetic_order": "antiferromagnetic", "vCPU_hours": 0.4, "longest_run": "Our DFT code, r²SCAN+rVV10 single point (10 atoms, 100 k-points, spin-polarised): 35 s on 4 vCPUs (Intel Xeon)"}], "functionals with a Hubbard U": [{"method": "PBE+U", "program": "our DFT code", "values": {"volume": 9.47, "a": 4.673, "c": 15.021}, "minus_measured": {"volume": 0.42, "a": 0.061, "c": 0.286}, "volume_above_measured_percent": 4.7, "magnetic_order": "antiferromagnetic", "vCPU_hours": 0.19, "longest_run": "Our DFT code, PBE+U relaxation (10 atoms, 100 k-points, spin-polarised, 7 steps): 24 s on 4 vCPUs (AMD EPYC)"}, {"method": "r²SCAN+U", "program": "our DFT code", "values": {"volume": 9.01, "a": 4.608, "c": 14.694}, "minus_measured": {"volume": -0.04, "a": -0.004, "c": -0.041}, "volume_above_measured_percent": -0.5, "magnetic_order": "antiferromagnetic", "vCPU_hours": 0.26, "longest_run": "Our DFT code, r²SCAN+U relaxation (10 atoms, 100 k-points, spin-polarised, 4 steps): 27 s on 4 vCPUs (AMD EPYC)"}, {"method": "r²SCAN+U, at 300 K with vibrations", "program": "Our DFT code; the learned potential PET-OMat", "structure_from": "r²SCAN+U", "calculation": "quasi-harmonic phonons", "magnetic_order_of_its_ground_state": "antiferromagnetic", "notes": ["Learned potentials only chose its wavevectors and screened its stability."], "values": {"volume": 9.14}, "details": {"volume": "and 9.01 without them"}, "minus_measured": {"volume": 0.09}, "vCPU_hours": 9.6, "longest_run": "Our DFT code, r²SCAN+U single point (40 atoms, 30 k-points, spin-polarised): 1.9 min on 16 vCPUs (AMD EPYC)"}], "hybrid functionals": [{"method": "B3LYP", "program": "our DFT code", "values": {"volume": 9.28, "a": 4.635, "c": 14.975}, "minus_measured": {"volume": 0.23, "a": 0.023, "c": 0.24}, "volume_above_measured_percent": 2.6, "magnetic_order": "antiferromagnetic", "vCPU_hours": 0.91, "longest_run": "Our DFT code, B3LYP relaxation (10 atoms, 50 k-points, spin-polarised, 6 steps): 32 s on 16 vCPUs (Intel Xeon)"}, {"method": "HSE06", "program": "our DFT code", "values": {"volume": 9.04, "a": 4.598, "c": 14.805}, "minus_measured": {"volume": -0.01, "a": -0.014, "c": 0.07}, "volume_above_measured_percent": -0.1, "magnetic_order": "antiferromagnetic", "vCPU_hours": 1.4, "longest_run": "Our DFT code, r²SCAN relaxation (10 atoms, 100 k-points, spin-polarised, 5 steps): 84 s on 4 vCPUs (Intel Xeon)"}, {"method": "HSE06+D3", "program": "our DFT code", "caution": "Some of these results are doubtful; see the notes after them.", "values": {"volume": 8.87, "a": 4.581, "c": 14.643}, "minus_measured": {"volume": -0.18, "a": -0.031, "c": -0.092}, "volume_above_measured_percent": -2.0, "magnetic_order": "antiferromagnetic", "vCPU_hours": 1.5, "longest_run": "Our DFT code, HSE06+D3 relaxation (10 atoms, 50 k-points, spin-polarised, 5 steps): 65 s on 16 vCPUs (AMD EPYC)"}, {"method": "HSEsol", "program": "our DFT code", "values": {"volume": 8.7, "a": 4.557, "c": 14.514}, "minus_measured": {"volume": -0.35, "a": -0.055, "c": -0.221}, "volume_above_measured_percent": -3.9, "magnetic_order": "antiferromagnetic", "vCPU_hours": 1.2, "longest_run": "Our DFT code, HSEsol relaxation (10 atoms, 50 k-points, spin-polarised, 4 steps): 58 s on 16 vCPUs (AMD EPYC)"}, {"method": "PBE0", "program": "our DFT code", "values": {"volume": 9.02, "a": 4.597, "c": 14.789}, "minus_measured": {"volume": -0.03, "a": -0.015, "c": 0.054}, "volume_above_measured_percent": -0.3, "magnetic_order": "antiferromagnetic", "vCPU_hours": 0.94, "longest_run": "Our DFT code, PBE0 single point (10 atoms, 50 k-points, spin-polarised): 36 s on 16 vCPUs (AMD EPYC)"}, {"method": "r²SCAN0", "program": "our DFT code", "values": {"volume": 8.86, "a": 4.575, "c": 14.661}, "minus_measured": {"volume": -0.19, "a": -0.037, "c": -0.074}, "volume_above_measured_percent": -2.1, "magnetic_order": "antiferromagnetic, undecided", "vCPU_hours": 0.94, "longest_run": "Our DFT code, r²SCAN0 single point (10 atoms, 50 k-points, spin-polarised): 34 s on 16 vCPUs (AMD EPYC)"}, {"method": "r²SCANh", "program": "our DFT code", "values": {"volume": 8.9, "a": 4.585, "c": 14.659}, "minus_measured": {"volume": -0.15, "a": -0.027, "c": -0.076}, "volume_above_measured_percent": -1.7, "magnetic_order": "antiferromagnetic", "vCPU_hours": 0.78, "longest_run": "Our DFT code, r²SCANh single point (10 atoms, 50 k-points, spin-polarised): 29 s on 16 vCPUs (AMD EPYC)"}]}, "without_a_value": [{"methods": ["SCAN in VASP"], "why": "Our set-up doesn't run it."}, {"methods": ["r²SCAN-L in VASP"], "why": "Our set-up doesn't run it."}, {"methods": ["OFR2 in VASP"], "why": "Our set-up doesn't run it."}, {"methods": ["AFQMC on the volume"], "why": "Our set-up doesn't run it: As it's set up here, AFQMC walks closed shells at one k-point, so it takes only an insulator without moments, and this crystal isn't one."}], "notes_on_the_results": {"notes_on_several_methods": [{"methods": ["PBE+D3", "revPBE+D3", "r²SCAN+D3", "HSE06+D3"], "note": "D3's coefficients change steeply with this crystal's size, which may have given it a false cell, energy, modulus or magnetic order."}]}}